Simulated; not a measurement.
{"formula": "TlInSe2", "space_group": "I4/mcm", "property": "cell", "units": {"volume": "Å³ per atom", "a": "Å", "c": "Å"}, "notes": ["The measured volume is a single paper's, mostly at room temperature, and other papers' can differ from it by 1 or 2%.", "A calculated cell leaves out zero-point and thermal expansion, unless its method names them.", "The starting structure is a measured one from the Crystallography Open Database, with 8 atoms in the primitive cell.", "A method without structure_from relaxed the crystal itself. Its time sums all of its runs on this crystal, with any search of magnetic orders. A method with structure_from starts from that ground state, whose runs its time leaves out, and so does one with relaxed_again_from, which then relaxes the crystal by its own method. Runs on elements and free atoms, which many crystals share, are mostly left out too. Machines differ, so like runs' times can differ severalfold. K-points are counted before symmetry."], "measured": [{"quantity": "volume", "value": 27.77, "conditions": "at an unlisted temperature", "source": "Banys et al., Materials Letters 9, 269, 1990; COD 1537727"}, {"quantity": "a", "value": 8.064, "conditions": "at an unlisted temperature", "source": "Banys et al., Materials Letters 9, 269, 1990; COD 1537727"}, {"quantity": "c", "value": 6.833, "conditions": "at an unlisted temperature", "source": "Banys et al., Materials Letters 9, 269, 1990; COD 1537727"}], "calculated": {"the local density approximation": [{"method": "LDA", "program": "our DFT code", "values": {"volume": 25.97, "a": 7.86, "c": 6.725}, "minus_measured": {"volume": -1.8, "a": -0.204, "c": -0.108}, "volume_above_measured_percent": -6.5, "vCPU_hours": 0.11, "longest_run": "Our DFT code, LDA relaxation (8 atoms, 5×5×5 k-mesh, 7 steps): 48 s on 4 vCPUs (Intel Xeon)"}], "GGAs": [{"method": "AM05", "program": "VASP 6.6.1", "values": {"volume": 27.97, "a": 8.087, "c": 6.843}, "minus_measured": {"volume": 0.2, "a": 0.023, "c": 0.01}, "volume_above_measured_percent": 0.7}, {"method": "BLYP", "program": "our DFT code", "values": {"volume": 33.35, "a": 8.635, "c": 7.156}, "minus_measured": {"volume": 5.58, "a": 0.571, "c": 0.323}, "volume_above_measured_percent": 20.1, "vCPU_hours": 0.14, "longest_run": "Our DFT code, BLYP relaxation (8 atoms, 45 k-points, 9 steps): 56 s on 4 vCPUs (Intel Xeon)"}, {"method": "PBE", "program": "VASP 6.6.1", "values": {"volume": 29.82, "a": 8.275, "c": 6.967}, "minus_measured": {"volume": 2.05, "a": 0.211, "c": 0.134}, "volume_above_measured_percent": 7.4}, {"method": "PBE", "program": "our DFT code", "values": {"volume": 29.82, "a": 8.275, "c": 6.968}, "minus_measured": {"volume": 2.05, "a": 0.211, "c": 0.135}, "volume_above_measured_percent": 7.4, "vCPU_hours": 0.08, "longest_run": "Our DFT code, PBE relaxation (8 atoms, 45 k-points, 8 steps): 24 s on 4 vCPUs (Intel Xeon)"}, {"method": "PBEsol", "program": "our DFT code", "values": {"volume": 27.15, "a": 7.986, "c": 6.812}, "minus_measured": {"volume": -0.62, "a": -0.078, "c": -0.021}, "volume_above_measured_percent": -2.2, "vCPU_hours": 0.086, "longest_run": "Our DFT code, PBEsol relaxation (8 atoms, 5×5×5 k-mesh, 5 steps): 27 s on 4 vCPUs (Intel Xeon)"}, {"method": "PBEsol", "program": "VASP 6.6.1", "values": {"volume": 27.15, "a": 7.985, "c": 6.814}, "minus_measured": {"volume": -0.62, "a": -0.079, "c": -0.019}, "volume_above_measured_percent": -2.2}, {"method": "revPBE", "program": "our DFT code", "values": {"volume": 31.66, "a": 8.473, "c": 7.057}, "minus_measured": {"volume": 3.89, "a": 0.409, "c": 0.224}, "volume_above_measured_percent": 14.0, "vCPU_hours": 0.14, "longest_run": "Our DFT code, revPBE relaxation (8 atoms, 45 k-points, 9 steps): 49 s on 4 vCPUs (Intel Xeon)"}, {"method": "RPBE", "program": "our DFT code", "values": {"volume": 32.46, "a": 8.557, "c": 7.093}, "minus_measured": {"volume": 4.69, "a": 0.493, "c": 0.26}, "volume_above_measured_percent": 16.9, "vCPU_hours": 0.15, "longest_run": "Our DFT code, RPBE relaxation (8 atoms, 144 k-points, 4 steps): 52 s on 4 vCPUs (AMD EPYC)"}], "GGAs with dispersion forces": [{"method": "BEEF-vdW", "program": "VASP 6.6.1", "values": {"volume": 30.69, "a": 8.355, "c": 7.035}, "minus_measured": {"volume": 2.92, "a": 0.291, "c": 0.202}, "volume_above_measured_percent": 10.5}, {"method": "optB86b-vdW", "program": "VASP 6.6.1", "values": {"volume": 28.02, "a": 8.063, "c": 6.897}, "minus_measured": {"volume": 0.25, "a": -0.001, "c": 0.064}, "volume_above_measured_percent": 0.9}, {"method": "optB88-vdW", "program": "VASP 6.6.1", "values": {"volume": 28.85, "a": 8.148, "c": 6.953}, "minus_measured": {"volume": 1.08, "a": 0.084, "c": 0.12}, "volume_above_measured_percent": 3.9}, {"method": "PBE+D3", "program": "our DFT code", "values": {"volume": 27.71, "a": 8.035, "c": 6.868}, "minus_measured": {"volume": -0.06, "a": -0.029, "c": 0.035}, "volume_above_measured_percent": -0.2, "vCPU_hours": 0.069, "longest_run": "Our DFT code, PBE+D3 relaxation (8 atoms, 45 k-points, 7 steps): 20 s on 4 vCPUs (Intel Xeon)"}, {"method": "rev-vdW-DF2", "program": "VASP 6.6.1", "values": {"volume": 28.23, "a": 8.086, "c": 6.909}, "minus_measured": {"volume": 0.46, "a": 0.022, "c": 0.076}, "volume_above_measured_percent": 1.7}, {"method": "revPBE+D3", "program": "our DFT code", "values": {"volume": 27.31, "a": 7.986, "c": 6.853}, "minus_measured": {"volume": -0.46, "a": -0.078, "c": 0.02}, "volume_above_measured_percent": -1.6, "vCPU_hours": 0.089, "longest_run": "Our DFT code, revPBE+D3 relaxation (8 atoms, 45 k-points, 7 steps): 20 s on 4 vCPUs (Intel Xeon)"}, {"method": "rVV10", "program": "VASP 6.6.1", "values": {"volume": 29.36, "a": 8.195, "c": 6.995}, "minus_measured": {"volume": 1.59, "a": 0.131, "c": 0.162}, "volume_above_measured_percent": 5.7}, {"method": "vdW-DF-cx", "program": "VASP 6.6.1", "values": {"volume": 27.29, "a": 7.984, "c": 6.85}, "minus_measured": {"volume": -0.48, "a": -0.08, "c": 0.017}, "volume_above_measured_percent": -1.7}, {"method": "vdW-DF2", "program": "VASP 6.6.1", "values": {"volume": 32.78, "a": 8.527, "c": 7.212}, "minus_measured": {"volume": 5.01, "a": 0.463, "c": 0.379}, "volume_above_measured_percent": 18.0}, {"method": "vdW-DF3-opt2", "program": "VASP 6.6.1", "values": {"volume": 27.94, "a": 8.054, "c": 6.891}, "minus_measured": {"volume": 0.17, "a": -0.01, "c": 0.058}, "volume_above_measured_percent": 0.6}], "meta-GGAs": [{"method": "LAK", "program": "VASP 6.6.1", "values": {"volume": 31.25, "a": 8.428, "c": 7.04}, "minus_measured": {"volume": 3.48, "a": 0.364, "c": 0.207}, "volume_above_measured_percent": 12.5}, {"method": "MS2", "program": "VASP 6.6.1", "values": {"volume": 27.91, "a": 8.073, "c": 6.85}, "minus_measured": {"volume": 0.14, "a": 0.009, "c": 0.017}, "volume_above_measured_percent": 0.5}, {"method": "revTPSS", "program": "VASP 6.6.1", "values": {"volume": 27.7, "a": 8.043, "c": 6.85}, "minus_measured": {"volume": -0.07, "a": -0.021, "c": 0.017}, "volume_above_measured_percent": -0.3}, {"method": "r²SCAN", "program": "our DFT code", "values": {"volume": 28.85, "a": 8.178, "c": 6.902}, "minus_measured": {"volume": 1.08, "a": 0.114, "c": 0.069}, "volume_above_measured_percent": 3.9, "vCPU_hours": 0.15, "longest_run": "Our DFT code, r²SCAN relaxation (8 atoms, 192 k-points, 6 steps): 71 s on 4 vCPUs (Intel Xeon)"}, {"method": "r²SCAN", "program": "VASP 6.6.1", "values": {"volume": 28.85, "a": 8.178, "c": 6.902}, "minus_measured": {"volume": 1.08, "a": 0.114, "c": 0.069}, "volume_above_measured_percent": 3.9}, {"method": "r²SCAN", "program": "ABINIT 10.8.3", "values": {"volume": 28.84, "a": 8.176, "c": 6.903}, "minus_measured": {"volume": 1.07, "a": 0.112, "c": 0.07}, "volume_above_measured_percent": 3.8}, {"method": "r²SCAN+D3", "program": "our DFT code", "values": {"volume": 28.0, "a": 8.08, "c": 6.862}, "minus_measured": {"volume": 0.23, "a": 0.016, "c": 0.029}, "volume_above_measured_percent": 0.8, "vCPU_hours": 0.19, "longest_run": "Our DFT code, r²SCAN+D3 relaxation (8 atoms, 192 k-points, 5 steps): 83 s on 4 vCPUs (Intel Xeon)"}, {"method": "r²SCAN+rVV10", "program": "our DFT code", "values": {"volume": 27.85, "a": 8.06, "c": 6.859}, "minus_measured": {"volume": 0.08, "a": -0.004, "c": 0.026}, "volume_above_measured_percent": 0.3, "vCPU_hours": 0.29, "longest_run": "Our DFT code, r²SCAN+rVV10 relaxation (8 atoms, 45 k-points, 6 steps): 1.7 min on 4 vCPUs (Intel Xeon)"}, {"method": "SCAN", "program": "VASP 6.6.1", "values": {"volume": 28.53, "a": 8.144, "c": 6.882}, "minus_measured": {"volume": 0.76, "a": 0.08, "c": 0.049}, "volume_above_measured_percent": 2.7}, {"method": "r²SCAN+rVV10, at 300 K with vibrations", "program": "Our DFT code; the learned potential PET-OMAD; the learned potential PET-MAD; the learned potential PET-OMat", "structure_from": "r²SCAN+rVV10", "calculation": "quasi-harmonic phonons", "notes": ["Learned potentials only chose its wavevectors and screened its stability."], "caution": "Some of these results are doubtful; see the notes after them.", "values": {"volume": 28.54}, "details": {"volume": "and 27.85 without them"}, "minus_measured": {"volume": 0.77}, "vCPU_hours": 36, "longest_run": "Our DFT code, r²SCAN+rVV10 single point (32 atoms, 60 k-points): 6.9 min on 16 vCPUs (Intel Xeon)", "notes_on_the_results": {"notes": ["In DFT the crystal is stable at the wavevectors that were calculated, near the volume that zero-point motion gives it. It is stable throughout the zone in the learned potential PET-OMAD, on a structure that the potential relaxed and DFT didn't. But in the learned potentials PET-MAD and PET-OMat, which relax the structure in place of DFT, the crystal has imaginary modes of 11i and 10i cm⁻¹ at rest or under a slight strain."]}}], "hybrid functionals": [{"method": "B3LYP", "program": "our DFT code", "values": {"volume": 31.94, "a": 8.506, "c": 7.063}, "minus_measured": {"volume": 4.17, "a": 0.442, "c": 0.23}, "volume_above_measured_percent": 15.0, "vCPU_hours": 0.78, "longest_run": "Our DFT code, B3LYP relaxation (8 atoms, 3×3×3 k-mesh, 7 steps): 1.8 min on 16 vCPUs (AMD EPYC)"}, {"method": "HSE06", "program": "our DFT code", "values": {"volume": 29.11, "a": 8.209, "c": 6.913}, "minus_measured": {"volume": 1.34, "a": 0.145, "c": 0.08}, "volume_above_measured_percent": 4.8, "vCPU_hours": 0.71, "longest_run": "Our DFT code, r²SCAN relaxation (8 atoms, 192 k-points, 6 steps): 71 s on 4 vCPUs (Intel Xeon)"}, {"method": "HSE06+D3", "program": "our DFT code", "values": {"volume": 26.56, "a": 7.916, "c": 6.782}, "minus_measured": {"volume": -1.21, "a": -0.148, "c": -0.051}, "volume_above_measured_percent": -4.4, "vCPU_hours": 0.76, "longest_run": "Our DFT code, r²SCAN+rVV10 relaxation (8 atoms, 45 k-points, 6 steps): 1.7 min on 4 vCPUs (Intel Xeon)"}, {"method": "HSEsol", "program": "our DFT code", "values": {"volume": 27.33, "a": 8.014, "c": 6.81}, "minus_measured": {"volume": -0.44, "a": -0.05, "c": -0.023}, "volume_above_measured_percent": -1.6, "vCPU_hours": 0.68, "longest_run": "Our DFT code, HSEsol relaxation (8 atoms, 3×3×3 k-mesh, 6 steps): 84 s on 16 vCPUs (Intel Xeon)"}, {"method": "PBE0", "program": "our DFT code", "values": {"volume": 29.02, "a": 8.198, "c": 6.909}, "minus_measured": {"volume": 1.25, "a": 0.134, "c": 0.076}, "volume_above_measured_percent": 4.5, "vCPU_hours": 0.65, "longest_run": "Our DFT code, r²SCAN relaxation (8 atoms, 192 k-points, 6 steps): 71 s on 4 vCPUs (Intel Xeon)"}, {"method": "r²SCAN0", "program": "our DFT code", "values": {"volume": 28.63, "a": 8.163, "c": 6.876}, "minus_measured": {"volume": 0.86, "a": 0.099, "c": 0.043}, "volume_above_measured_percent": 3.1, "vCPU_hours": 0.66, "longest_run": "Our DFT code, r²SCAN0 relaxation (8 atoms, 3×3×3 k-mesh, 4 steps): 89 s on 16 vCPUs (Intel Xeon)"}, {"method": "r²SCANh", "program": "our DFT code", "values": {"volume": 28.75, "a": 8.17, "c": 6.892}, "minus_measured": {"volume": 0.98, "a": 0.106, "c": 0.059}, "volume_above_measured_percent": 3.5, "vCPU_hours": 0.54, "longest_run": "Our DFT code, r²SCAN relaxation (8 atoms, 192 k-points, 6 steps): 71 s on 4 vCPUs (Intel Xeon)"}], "quantum Monte Carlo and coupled clusters": [{"method": "AFQMC", "program": "Our DFT code; VASP 6.6.1", "structure_from": "r²SCAN+rVV10", "calculation": "AFQMC on the volume", "qualified_as": {"volume": "in a supercell of 8 atoms, carried to the infinite crystal by the RPA"}, "uncertainty_of_the_calculation": {"volume": 0.33}, "notes": ["Our DFT code calculated the energy by auxiliary-field quantum Monte Carlo (AFQMC) at 25.20, 27.85 and 30.78 Å³ per atom, in a supercell of 8 atoms at one k-point, with a basis made from PBEsol's orbitals. VASP carried it to the infinite crystal by the random-phase approximation (RPA) on Hartree–Fock orbitals. The cell's shape changes as it does under a slight pressure in r²SCAN+rVV10. At each volume, r²SCAN+rVV10 relaxed the atoms."], "values": {"volume": 27.76}, "minus_measured": {"volume": -0.01}}]}, "without_a_value": [{"methods": ["r²SCAN-L in VASP"], "why": "Our set-up doesn't run it."}, {"methods": ["OFR2 in VASP"], "why": "Our set-up doesn't run it."}]}